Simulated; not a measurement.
{"formula": "TbFeO3", "space_group": "Pnma", "property": "permittivity and refractive index", "units": {}, "notes": ["A static permittivity can change greatly with temperature where a phonon is soft.", "The starting structure is a measured one from the Crystallography Open Database, with 20 atoms in the primitive cell.", "Our PAW files hold the 4f electrons of Tb in the core, as those of a trivalent ion, so its 4f moments and levels are left out unless a method treats that shell by name.", "The ground states with a U are in r²SCAN+U (U = 2.5 eV on Fe) and PBE+U (U = 3.5 eV on Fe).", "Each ground state has the lowest of a few collinear magnetic orders, which needn't be the real crystal's.", "A method without structure_from relaxed the crystal itself. Its time sums all of its runs on this crystal, with any search of magnetic orders. A method with structure_from starts from that ground state, whose runs its time leaves out, and so does one with relaxed_again_from, which then relaxes the crystal by its own method. Runs on elements and free atoms, which many crystals share, are mostly left out too. Machines differ, so like runs' times can differ severalfold. K-points are counted before symmetry."], "measured": [{"quantity": "static permittivity along a", "value": 20.5, "conditions": "along a, at room temperature, by infrared reflectivity, on a single crystal", "source": "Dubrovin et al., arXiv:2410.11780, 2024", "remark": "In this crystal's measurements, a, b and c should be those of about 5.60, 7.63 and 5.33 Å. They haven't been renamed to suit the calculated cell, which may name its axes otherwise, as may the papers."}, {"quantity": "static permittivity along b", "value": 22.6, "conditions": "along b, at room temperature, by infrared reflectivity, on a single crystal", "source": "Dubrovin et al., arXiv:2410.11780, 2024", "remark": "In this crystal's measurements, a, b and c should be those of about 5.60, 7.63 and 5.33 Å. They haven't been renamed to suit the calculated cell, which may name its axes otherwise, as may the papers."}, {"quantity": "static permittivity along c", "value": 21.7, "conditions": "along c, at room temperature, by infrared reflectivity, on a single crystal", "source": "Dubrovin et al., arXiv:2410.11780, 2024", "remark": "In this crystal's measurements, a, b and c should be those of about 5.60, 7.63 and 5.33 Å. They haven't been renamed to suit the calculated cell, which may name its axes otherwise, as may the papers."}, {"quantity": "electronic permittivity along a", "value": 4.82, "conditions": "along a, at room temperature, by infrared reflectivity, on a single crystal", "source": "Dubrovin et al., arXiv:2410.11780, 2024", "remark": "In this crystal's measurements, a, b and c should be those of about 5.60, 7.63 and 5.33 Å. They haven't been renamed to suit the calculated cell, which may name its axes otherwise, as may the papers."}, {"quantity": "electronic permittivity along b", "value": 4.79, "conditions": "along b, at room temperature, by infrared reflectivity, on a single crystal", "source": "Dubrovin et al., arXiv:2410.11780, 2024", "remark": "In this crystal's measurements, a, b and c should be those of about 5.60, 7.63 and 5.33 Å. They haven't been renamed to suit the calculated cell, which may name its axes otherwise, as may the papers."}, {"quantity": "electronic permittivity along c", "value": 4.81, "conditions": "along c, at room temperature, by infrared reflectivity, on a single crystal", "source": "Dubrovin et al., arXiv:2410.11780, 2024", "remark": "In this crystal's measurements, a, b and c should be those of about 5.60, 7.63 and 5.33 Å. They haven't been renamed to suit the calculated cell, which may name its axes otherwise, as may the papers."}], "calculated": {"GGAs": [{"method": "BLYP", "program": "dft", "structure_from": "BLYP", "calculation": "the dielectric response", "magnetic_order_of_its_ground_state": "antiferromagnetic", "caution": "Some of these results are doubtful; see the notes after them.", "values": {"static permittivity along a": 70.7, "static permittivity along b": 67.9, "static permittivity along c": 60.6, "electronic permittivity along a": 12.3, "electronic permittivity along b": 12.0, "electronic permittivity along c": 10.9}, "minus_measured": {"static permittivity along a": 50.2, "static permittivity along b": 45.3, "static permittivity along c": 38.9, "electronic permittivity along a": 7.5, "electronic permittivity along b": 7.2, "electronic permittivity along c": 6.1}, "vCPU_hours": 10, "longest_run": "BLYP DFPT Γ-point phonons, permittivity and Born charges with their ground state (20 atoms, 180 k-points, 960-point k-mesh for the field's response in a reduced basis, spin-polarised): 19 min on 32 vCPUs (Intel Xeon)", "notes_on_the_results": {"notes": ["In BLYP, whose gaps are usually too narrow, the least direct gap is only 0.54 eV, so the index and the figures that follow from it may be too large."]}}, {"method": "PBE", "program": "dft", "structure_from": "PBE", "calculation": "the dielectric response", "magnetic_order_of_its_ground_state": "antiferromagnetic", "caution": "Some of these results are doubtful; see the notes after them.", "values": {"static permittivity along a": 56.4, "static permittivity along b": 53.5, "static permittivity along c": 49.6, "electronic permittivity along a": 12.0, "electronic permittivity along b": 11.7, "electronic permittivity along c": 10.6}, "minus_measured": {"static permittivity along a": 35.9, "static permittivity along b": 30.9, "static permittivity along c": 27.9, "electronic permittivity along a": 7.2, "electronic permittivity along b": 6.9, "electronic permittivity along c": 5.8}, "vCPU_hours": 13, "longest_run": "PBE DFPT Γ-point phonons, permittivity and Born charges with their ground state (20 atoms, 180 k-points, 960-point k-mesh for the field's response in a reduced basis, spin-polarised): 50 min on 16 vCPUs (AMD EPYC)", "notes_on_the_results": {"notes": ["In PBE, whose gaps are usually too narrow, the least direct gap is only 0.58 eV, so the index and the figures that follow from it may be too large."]}}, {"method": "PBEsol", "program": "dft", "structure_from": "PBEsol", "calculation": "the dielectric response", "magnetic_order_of_its_ground_state": "antiferromagnetic", "caution": "Some of these results are doubtful; see the notes after them.", "values": {"static permittivity along a": 62.6, "static permittivity along b": 56.9, "static permittivity along c": 48.6, "electronic permittivity along a": 15.4, "electronic permittivity along b": 16.0, "electronic permittivity along c": 13.0}, "minus_measured": {"static permittivity along a": 42.1, "static permittivity along b": 34.3, "static permittivity along c": 26.9, "electronic permittivity along a": 10.6, "electronic permittivity along b": 11.2, "electronic permittivity along c": 8.2}, "vCPU_hours": 14, "longest_run": "PBEsol DFPT Γ-point phonons, permittivity and Born charges with their ground state (20 atoms, 180 k-points, 1,680-point k-mesh for the field's response in a reduced basis, spin-polarised): 27 min on 32 vCPUs (Intel Xeon)", "notes_on_the_results": {"notes": ["The k-mesh may be coarse for the vibrations. It wasn't refined further, since a small error in their forces would change the static permittivity by under 4%.", "In PBEsol, whose gaps are usually too narrow, the least direct gap is only 0.35 eV, so the index and the figures that follow from it may be too large."]}}, {"method": "revPBE", "program": "dft", "structure_from": "revPBE", "calculation": "the dielectric response", "magnetic_order_of_its_ground_state": "antiferromagnetic", "caution": "Some of these results are doubtful; see the notes after them.", "values": {"static permittivity along a": 56.0, "static permittivity along b": 54.9, "static permittivity along c": 51.5, "electronic permittivity along a": 10.7, "electronic permittivity along b": 10.2, "electronic permittivity along c": 9.67}, "minus_measured": {"static permittivity along a": 35.5, "static permittivity along b": 32.3, "static permittivity along c": 29.8, "electronic permittivity along a": 5.9, "electronic permittivity along b": 5.4, "electronic permittivity along c": 4.86}, "vCPU_hours": 12, "longest_run": "revPBE DFPT Γ-point phonons, permittivity and Born charges with their ground state (20 atoms, 180 k-points, 720-point k-mesh for the field's response in a reduced basis, spin-polarised): 43 min on 16 vCPUs (AMD EPYC)", "notes_on_the_results": {"notes": ["In revPBE, whose gaps are usually too narrow, the least direct gap is only 0.71 eV, so the index and the figures that follow from it may be too large."]}}, {"method": "RPBE", "program": "dft", "structure_from": "RPBE", "calculation": "the dielectric response", "magnetic_order_of_its_ground_state": "antiferromagnetic", "caution": "Some of these results are doubtful; see the notes after them.", "values": {"static permittivity along a": 56.5, "static permittivity along b": 56.2, "static permittivity along c": 52.5, "electronic permittivity along a": 10.4, "electronic permittivity along b": 9.78, "electronic permittivity along c": 9.41}, "minus_measured": {"static permittivity along a": 36.0, "static permittivity along b": 33.6, "static permittivity along c": 30.8, "electronic permittivity along a": 5.6, "electronic permittivity along b": 4.99, "electronic permittivity along c": 4.6}, "vCPU_hours": 10, "longest_run": "RPBE DFPT Γ-point phonons, permittivity and Born charges with their ground state (20 atoms, 180 k-points, 720-point k-mesh for the field's response in a reduced basis, spin-polarised): 39 min on 16 vCPUs (AMD EPYC)", "notes_on_the_results": {"notes": ["In RPBE, whose gaps are usually too narrow, the least direct gap is only 0.76 eV, so the index and the figures that follow from it may be too large."]}}], "GGAs with dispersion forces": [{"method": "PBE+D3", "program": "dft", "structure_from": "PBE+D3", "calculation": "the dielectric response", "magnetic_order_of_its_ground_state": "antiferromagnetic", "caution": "Some of these results are doubtful; see the notes after them.", "values": {"static permittivity along a": 53.3, "static permittivity along b": 49.9, "static permittivity along c": 45.9, "electronic permittivity along a": 12.6, "electronic permittivity along b": 12.5, "electronic permittivity along c": 11.1}, "minus_measured": {"static permittivity along a": 32.8, "static permittivity along b": 27.3, "static permittivity along c": 24.2, "electronic permittivity along a": 7.8, "electronic permittivity along b": 7.7, "electronic permittivity along c": 6.3}, "vCPU_hours": 8.8, "longest_run": "PBE+D3 DFPT Γ-point phonons, permittivity and Born charges with their ground state (20 atoms, 180 k-points, 1,152-point k-mesh for the field's response in a reduced basis, spin-polarised): 16 min on 32 vCPUs (Intel Xeon)", "notes_on_the_results": {"notes": ["In PBE+D3, whose gaps are usually too narrow, the least direct gap is only 0.53 eV, so the index and the figures that follow from it may be too large."]}}, {"method": "revPBE+D3", "program": "dft", "structure_from": "revPBE+D3", "calculation": "the dielectric response", "magnetic_order_of_its_ground_state": "antiferromagnetic", "caution": "Some of these results are doubtful; see the notes after them.", "values": {"static permittivity along a": 48.6, "static permittivity along b": 46.2, "static permittivity along c": 43.4, "electronic permittivity along a": 11.5, "electronic permittivity along b": 11.2, "electronic permittivity along c": 10.3}, "minus_measured": {"static permittivity along a": 28.1, "static permittivity along b": 23.6, "static permittivity along c": 21.7, "electronic permittivity along a": 6.7, "electronic permittivity along b": 6.4, "electronic permittivity along c": 5.5}, "vCPU_hours": 13, "longest_run": "revPBE+D3 DFPT Γ-point phonons, permittivity and Born charges with their ground state (20 atoms, 180 k-points, 960-point k-mesh for the field's response in a reduced basis, spin-polarised): 24 min on 32 vCPUs (Intel Xeon)", "notes_on_the_results": {"notes": ["In revPBE+D3, whose gaps are usually too narrow, the least direct gap is only 0.64 eV, so the index and the figures that follow from it may be too large."]}}], "meta-GGAs": [{"method": "r²SCAN+D3, with HSE06's ε∞", "program": "dft", "structure_from": "r²SCAN+D3", "calculation": "the dielectric response", "magnetic_order_of_its_ground_state": "antiferromagnetic", "values": {"static permittivity along a": 26.8, "static permittivity along b": 26.9, "static permittivity along c": 28.2}, "minus_measured": {"static permittivity along a": 6.3, "static permittivity along b": 4.3, "static permittivity along c": 6.5}, "vCPU_hours": 20, "longest_run": "HSE06 DFPT permittivity and Born charges with their ground state (20 atoms, 24 k-points, spin-polarised): 8.7 min on 32 vCPUs (Intel Xeon)", "time_is_shared_with": ["HSE06, on the structure from r²SCAN+D3"]}, {"method": "r²SCAN+D4, with HSE06's ε∞", "program": "dft", "structure_from": "r²SCAN+D4", "calculation": "the dielectric response", "magnetic_order_of_its_ground_state": "antiferromagnetic", "values": {"static permittivity along a": 27.1, "static permittivity along b": 27.4, "static permittivity along c": 28.5}, "minus_measured": {"static permittivity along a": 6.6, "static permittivity along b": 4.8, "static permittivity along c": 6.8}, "vCPU_hours": 23, "longest_run": "HSE06 DFPT permittivity and Born charges with their ground state (20 atoms, 24 k-points, spin-polarised): 17 min on 32 vCPUs (Intel Xeon)", "time_is_shared_with": ["HSE06, on the structure from r²SCAN+D4"]}, {"method": "r²SCAN+rVV10, with HSE06's ε∞", "program": "dft", "structure_from": "r²SCAN+rVV10", "calculation": "the dielectric response", "magnetic_order_of_its_ground_state": "antiferromagnetic", "values": {"static permittivity along a": 26.4, "static permittivity along b": 26.4, "static permittivity along c": 27.7}, "minus_measured": {"static permittivity along a": 5.9, "static permittivity along b": 3.8, "static permittivity along c": 6.0}, "vCPU_hours": 25, "longest_run": "r²SCAN+rVV10 finite-difference Γ-point phonons with their ground state (20 atoms, 72 k-points, spin-polarised): 31 min on 16 vCPUs (Intel Xeon)", "time_is_shared_with": ["HSE06, on the structure from r²SCAN+rVV10"]}, {"method": "r²SCAN, with HSE06's ε∞", "program": "dft", "structure_from": "r²SCAN", "calculation": "the dielectric response", "magnetic_order_of_its_ground_state": "antiferromagnetic", "values": {"static permittivity along a": 27.6, "static permittivity along b": 27.9, "static permittivity along c": 29.1}, "minus_measured": {"static permittivity along a": 7.1, "static permittivity along b": 5.3, "static permittivity along c": 7.4}, "vCPU_hours": 15, "longest_run": "HSE06 DFPT permittivity and Born charges with their ground state (20 atoms, 24 k-points, spin-polarised): 7.8 min on 32 vCPUs (AMD EPYC)", "time_is_shared_with": ["HSE06, on the structure from r²SCAN"]}], "functionals with a Hubbard U": [{"method": "PBE+U", "program": "dft", "structure_from": "PBE+U", "calculation": "the dielectric response", "magnetic_order_of_its_ground_state": "antiferromagnetic", "values": {"static permittivity along a": 27.4, "static permittivity along b": 29.8, "static permittivity along c": 29.4, "electronic permittivity along a": 6.52, "electronic permittivity along b": 6.14, "electronic permittivity along c": 6.28}, "minus_measured": {"static permittivity along a": 6.9, "static permittivity along b": 7.2, "static permittivity along c": 7.7, "electronic permittivity along a": 1.7, "electronic permittivity along b": 1.35, "electronic permittivity along c": 1.47}, "vCPU_hours": 7.2, "longest_run": "PBE+U DFPT Γ-point phonons, permittivity and Born charges with their ground state (20 atoms, 72 k-points, 288-point k-mesh for the field's response in a reduced basis, spin-polarised): 27 min on 16 vCPUs (Intel Xeon)"}, {"method": "PBEsol+U, on the crystal relaxed again in that, with a U of 3.5 eV on Fe", "program": "dft", "relaxed_again_from": "r²SCAN+U", "calculation": "the dielectric response", "magnetic_order_of_its_ground_state": "antiferromagnetic", "values": {"static permittivity along a": 25.6, "static permittivity along b": 26.8, "static permittivity along c": 27.5, "electronic permittivity along a": 6.67, "electronic permittivity along b": 6.29, "electronic permittivity along c": 6.39}, "minus_measured": {"static permittivity along a": 5.1, "static permittivity along b": 4.2, "static permittivity along c": 5.8, "electronic permittivity along a": 1.85, "electronic permittivity along b": 1.5, "electronic permittivity along c": 1.58}, "vCPU_hours": 9.2, "longest_run": "PBEsol+U DFPT Γ-point phonons, permittivity and Born charges with their ground state (20 atoms, 72 k-points, 288-point k-mesh for the field's response in a reduced basis, spin-polarised): 33 min on 16 vCPUs (AMD EPYC)"}, {"method": "r²SCAN+U, with HSE06's ε∞", "program": "dft", "structure_from": "r²SCAN+U", "calculation": "the dielectric response", "magnetic_order_of_its_ground_state": "antiferromagnetic", "values": {"static permittivity along a": 22.2, "static permittivity along b": 23.8, "static permittivity along c": 24.4}, "minus_measured": {"static permittivity along a": 1.7, "static permittivity along b": 1.2, "static permittivity along c": 2.7}, "vCPU_hours": 16, "longest_run": "HSE06 DFPT permittivity and Born charges with their ground state (20 atoms, 24 k-points, spin-polarised): 8.5 min on 32 vCPUs (Intel Xeon)", "time_is_shared_with": ["HSE06, on the structure from r²SCAN+U"]}], "hybrid functionals": [{"method": "B3LYP", "program": "dft", "structure_from": "B3LYP", "calculation": "the dielectric response", "magnetic_order_of_its_ground_state": "antiferromagnetic", "values": {"static permittivity along a": 29.5, "static permittivity along b": 32.3, "static permittivity along c": 31.5, "electronic permittivity along a": 5.44, "electronic permittivity along b": 5.19, "electronic permittivity along c": 5.32}, "minus_measured": {"static permittivity along a": 9.0, "static permittivity along b": 9.7, "static permittivity along c": 9.8, "electronic permittivity along a": 0.62, "electronic permittivity along b": 0.4, "electronic permittivity along c": 0.51}, "vCPU_hours": 36, "longest_run": "B3LYP DFPT Γ-point phonons with their ground state (20 atoms, 3×3×3 k-mesh, spin-polarised): 58 min on 32 vCPUs (Intel Xeon)"}, {"method": "HSE06", "program": "dft", "structure_from": "HSE06", "calculation": "the dielectric response", "magnetic_order_of_its_ground_state": "antiferromagnetic", "values": {"static permittivity along a": 23.9, "static permittivity along b": 26.5, "static permittivity along c": 26.5, "electronic permittivity along a": 5.11, "electronic permittivity along b": 4.89, "electronic permittivity along c": 5.01}, "minus_measured": {"static permittivity along a": 3.4, "static permittivity along b": 3.9, "static permittivity along c": 4.8, "electronic permittivity along a": 0.29, "electronic permittivity along b": 0.1, "electronic permittivity along c": 0.2}, "vCPU_hours": 25, "longest_run": "HSE06 DFPT Γ-point phonons with their ground state (20 atoms, 24 k-points, spin-polarised): 37 min on 32 vCPUs (Intel Xeon)"}, {"method": "HSE06+D3", "program": "dft", "structure_from": "HSE06+D3", "calculation": "the dielectric response", "magnetic_order_of_its_ground_state": "antiferromagnetic", "values": {"static permittivity along a": 22.2, "static permittivity along b": 23.9, "static permittivity along c": 24.5, "electronic permittivity along a": 5.12, "electronic permittivity along b": 4.91, "electronic permittivity along c": 5.02}, "minus_measured": {"static permittivity along a": 1.7, "static permittivity along b": 1.3, "static permittivity along c": 2.8, "electronic permittivity along a": 0.3, "electronic permittivity along b": 0.12, "electronic permittivity along c": 0.21}, "vCPU_hours": 21, "longest_run": "HSE06+D3 DFPT Γ-point phonons with their ground state (20 atoms, 24 k-points, spin-polarised): 31 min on 32 vCPUs (AMD EPYC)"}, {"method": "HSE06, on the structure from r²SCAN", "program": "dft", "structure_from": "r²SCAN", "calculation": "the dielectric response", "magnetic_order_of_its_ground_state": "antiferromagnetic", "values": {"electronic permittivity along a": 5.12, "electronic permittivity along b": 4.9, "electronic permittivity along c": 5.01}, "minus_measured": {"electronic permittivity along a": 0.3, "electronic permittivity along b": 0.11, "electronic permittivity along c": 0.2}, "vCPU_hours": 5.0, "longest_run": "HSE06 DFPT permittivity and Born charges with their ground state (20 atoms, 24 k-points, spin-polarised): 7.8 min on 32 vCPUs (AMD EPYC)", "time_is_shared_with": ["r²SCAN, with HSE06's ε∞"]}, {"method": "HSE06, on the structure from r²SCAN+D3", "program": "dft", "structure_from": "r²SCAN+D3", "calculation": "the dielectric response", "magnetic_order_of_its_ground_state": "antiferromagnetic", "values": {"electronic permittivity along a": 5.12, "electronic permittivity along b": 4.91, "electronic permittivity along c": 5.01}, "minus_measured": {"electronic permittivity along a": 0.3, "electronic permittivity along b": 0.12, "electronic permittivity along c": 0.2}, "vCPU_hours": 5.3, "longest_run": "HSE06 DFPT permittivity and Born charges with their ground state (20 atoms, 24 k-points, spin-polarised): 8.7 min on 32 vCPUs (Intel Xeon)", "time_is_shared_with": ["r²SCAN+D3, with HSE06's ε∞"]}, {"method": "HSE06, on the structure from r²SCAN+D4", "program": "dft", "structure_from": "r²SCAN+D4", "calculation": "the dielectric response", "magnetic_order_of_its_ground_state": "antiferromagnetic", "values": {"electronic permittivity along a": 5.12, "electronic permittivity along b": 4.9, "electronic permittivity along c": 5.01}, "minus_measured": {"electronic permittivity along a": 0.3, "electronic permittivity along b": 0.11, "electronic permittivity along c": 0.2}, "vCPU_hours": 10.0, "longest_run": "HSE06 DFPT permittivity and Born charges with their ground state (20 atoms, 24 k-points, spin-polarised): 17 min on 32 vCPUs (Intel Xeon)", "time_is_shared_with": ["r²SCAN+D4, with HSE06's ε∞"]}, {"method": "HSE06, on the structure from r²SCAN+rVV10", "program": "dft", "structure_from": "r²SCAN+rVV10", "calculation": "the dielectric response", "magnetic_order_of_its_ground_state": "antiferromagnetic", "values": {"electronic permittivity along a": 5.12, "electronic permittivity along b": 4.91, "electronic permittivity along c": 5.01}, "minus_measured": {"electronic permittivity along a": 0.3, "electronic permittivity along b": 0.12, "electronic permittivity along c": 0.2}, "vCPU_hours": 5.9, "longest_run": "HSE06 DFPT permittivity and Born charges with their ground state (20 atoms, 24 k-points, spin-polarised): 9.5 min on 32 vCPUs (Intel Xeon)", "time_is_shared_with": ["r²SCAN+rVV10, with HSE06's ε∞"]}, {"method": "HSE06, on the structure from r²SCAN+U", "program": "dft", "structure_from": "r²SCAN+U", "calculation": "the dielectric response", "magnetic_order_of_its_ground_state": "antiferromagnetic", "values": {"electronic permittivity along a": 5.11, "electronic permittivity along b": 4.89, "electronic permittivity along c": 5.01}, "minus_measured": {"electronic permittivity along a": 0.29, "electronic permittivity along b": 0.1, "electronic permittivity along c": 0.2}, "vCPU_hours": 5.0, "longest_run": "HSE06 DFPT permittivity and Born charges with their ground state (20 atoms, 24 k-points, spin-polarised): 8.5 min on 32 vCPUs (Intel Xeon)", "time_is_shared_with": ["r²SCAN+U, with HSE06's ε∞"]}, {"method": "HSEsol", "program": "dft", "structure_from": "HSEsol", "calculation": "the dielectric response", "magnetic_order_of_its_ground_state": "antiferromagnetic", "values": {"static permittivity along a": 22.7, "static permittivity along b": 24.4, "static permittivity along c": 25.0, "electronic permittivity along a": 5.19, "electronic permittivity along b": 4.97, "electronic permittivity along c": 5.08}, "minus_measured": {"static permittivity along a": 2.2, "static permittivity along b": 1.8, "static permittivity along c": 3.3, "electronic permittivity along a": 0.37, "electronic permittivity along b": 0.18, "electronic permittivity along c": 0.27}, "vCPU_hours": 29, "longest_run": "HSEsol DFPT Γ-point phonons with their ground state (20 atoms, 24 k-points, spin-polarised): 37 min on 32 vCPUs (Intel Xeon)"}, {"method": "PBE0", "program": "dft", "structure_from": "PBE0", "calculation": "the dielectric response", "magnetic_order_of_its_ground_state": "antiferromagnetic", "values": {"static permittivity along a": 23.9, "static permittivity along b": 26.4, "static permittivity along c": 26.5, "electronic permittivity along a": 5.07, "electronic permittivity along b": 4.86, "electronic permittivity along c": 4.98}, "minus_measured": {"static permittivity along a": 3.4, "static permittivity along b": 3.8, "static permittivity along c": 4.8, "electronic permittivity along a": 0.25, "electronic permittivity along b": 0.07, "electronic permittivity along c": 0.17}, "vCPU_hours": 24, "longest_run": "PBE0 DFPT Γ-point phonons with their ground state (20 atoms, 24 k-points, spin-polarised): 36 min on 32 vCPUs (Intel Xeon)"}]}, "without_a_value": [{"methods": ["the dielectric response, on r²SCANh"], "why": "It ran, and gave no value of this that we count. Its report says: A magnet's response isn't set up here in r²SCANh."}, {"methods": ["the dielectric response, on r²SCAN0"], "why": "It ran, and gave no value of this that we count. Its report says: A magnet's response isn't set up here in r²SCAN0."}, {"methods": ["the dielectric response, on LDA"], "why": "Our set-up doesn't run it: A permittivity needs an insulator, and this crystal has no gap, or almost none. That goes by its ground state in LDA, and not by the real crystal."}]}